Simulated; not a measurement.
{"formula": "Zn", "space_group": "P6_3/mmc", "property": "sound and Debye temperature", "units": {"longitudinal speed of sound": "km/s", "transverse speed of sound": "km/s", "Debye temperature": "K"}, "notes": ["The starting structure is a measured one from the Crystallography Open Database, with 2 atoms in the primitive cell.", "A method without structure_from relaxed the crystal itself. Its time sums all of its runs on this crystal, with any search of magnetic orders. A method with structure_from starts from that ground state, whose runs its time leaves out, and so does one with relaxed_again_from, which then relaxes the crystal by its own method. Runs on elements and free atoms, which many crystals share, are mostly left out too. Machines differ, so like runs' times can differ severalfold. K-points are counted before symmetry."], "measured": [{"quantity": "longitudinal speed of sound", "value": 4.21, "conditions": "at room temperature, on rolled metal", "source": "quoted by Wikipedia"}, {"quantity": "transverse speed of sound", "value": 2.44, "conditions": "at room temperature, on rolled metal", "source": "quoted by Wikipedia"}, {"quantity": "Debye temperature", "value": 328, "conditions": "in the limit of 0 K, from the elastic constants, on a single crystal", "source": "assessed by Ledbetter, Journal of Physical and Chemical Reference Data, 1977"}], "calculated": {"the local density approximation": [{"method": "LDA, from the elastic constants", "program": "our DFT code", "structure_from": "LDA", "calculation": "Christoffel's equation for sound", "values": {"longitudinal speed of sound": 4.46, "transverse speed of sound": 2.41, "Debye temperature": 331}, "minus_measured": {"longitudinal speed of sound": 0.25, "transverse speed of sound": -0.03, "Debye temperature": 3}, "vCPU_hours": 0.14, "longest_run": "Our DFT code, LDA relaxation in a fixed cell for the elastic constants (2 atoms, 17,298 k-points, 3 steps): 21 s on 16 vCPUs (AMD EPYC)"}], "GGAs": [{"method": "AM05, from the elastic constants", "program": "VASP 6.6.1", "structure_from": "AM05", "calculation": "Christoffel's equation for sound", "values": {"longitudinal speed of sound": 4.37, "transverse speed of sound": 2.49, "Debye temperature": 329}, "minus_measured": {"longitudinal speed of sound": 0.16, "transverse speed of sound": 0.05, "Debye temperature": 1}}, {"method": "BLYP, from the elastic constants", "program": "our DFT code", "structure_from": "BLYP", "calculation": "Christoffel's equation for sound", "notes": ["BLYP has no long-range dispersion forces, so any speed that rests on contacts between neutral layers, chains or molecules is unsure."], "caution": "Some of these results are doubtful; see the notes after them.", "values": {"longitudinal speed of sound": 3.22, "transverse speed of sound": 1.85, "Debye temperature": 198}, "minus_measured": {"longitudinal speed of sound": -0.99, "transverse speed of sound": -0.59, "Debye temperature": -130}, "vCPU_hours": 0.14, "longest_run": "Our DFT code, BLYP relaxation in a fixed cell for the elastic constants (2 atoms, 13,454 k-points, 3 steps): 14 s on 16 vCPUs (AMD EPYC)", "notes_on_the_results": {"notes": ["Its relaxation moved far from the starting structure, so its bonding may differ from the real crystal's."]}}, {"method": "PBE, from the elastic constants", "program": "our DFT code", "structure_from": "PBE", "calculation": "Christoffel's equation for sound", "values": {"longitudinal speed of sound": 4.04, "transverse speed of sound": 2.3, "Debye temperature": 298}, "minus_measured": {"longitudinal speed of sound": -0.17, "transverse speed of sound": -0.14, "Debye temperature": -30}, "vCPU_hours": 0.11, "longest_run": "Our DFT code, PBE relaxation in a fixed cell for the elastic constants (2 atoms, 15,376 k-points, 3 steps): 15 s on 16 vCPUs (AMD EPYC)"}, {"method": "PBEsol, from the elastic constants", "program": "our DFT code", "structure_from": "PBEsol", "calculation": "Christoffel's equation for sound", "values": {"longitudinal speed of sound": 4.36, "transverse speed of sound": 2.43, "Debye temperature": 326}, "minus_measured": {"longitudinal speed of sound": 0.15, "transverse speed of sound": -0.01, "Debye temperature": -2}, "vCPU_hours": 0.13, "longest_run": "Our DFT code, PBEsol relaxation in a fixed cell for the elastic constants (2 atoms, 16,337 k-points, 3 steps): 13 s on 16 vCPUs (AMD EPYC)"}, {"method": "revPBE, from the elastic constants", "program": "our DFT code", "structure_from": "revPBE", "calculation": "Christoffel's equation for sound", "values": {"longitudinal speed of sound": 3.87, "transverse speed of sound": 2.18, "Debye temperature": 281}, "minus_measured": {"longitudinal speed of sound": -0.34, "transverse speed of sound": -0.26, "Debye temperature": -47}, "vCPU_hours": 0.21, "longest_run": "Our DFT code, revPBE relaxation in a fixed cell for the elastic constants (2 atoms, 14,400 k-points, 2 steps): 32 s on 16 vCPUs (Intel Xeon)"}, {"method": "RPBE, from the elastic constants", "program": "our DFT code", "structure_from": "RPBE", "calculation": "Christoffel's equation for sound", "values": {"longitudinal speed of sound": 3.84, "transverse speed of sound": 2.23, "Debye temperature": 281}, "minus_measured": {"longitudinal speed of sound": -0.37, "transverse speed of sound": -0.21, "Debye temperature": -47}, "vCPU_hours": 0.12, "longest_run": "Our DFT code, RPBE relaxation in a fixed cell for the elastic constants (2 atoms, 14,400 k-points, 2 steps): 15 s on 16 vCPUs (Intel Xeon)"}], "GGAs with dispersion forces": [{"method": "BEEF-vdW, from the elastic constants", "program": "VASP 6.6.1", "structure_from": "BEEF-vdW", "calculation": "Christoffel's equation for sound", "values": {"longitudinal speed of sound": 3.72, "transverse speed of sound": 2.19, "Debye temperature": 269}, "minus_measured": {"longitudinal speed of sound": -0.49, "transverse speed of sound": -0.25, "Debye temperature": -59}}, {"method": "optB86b-vdW, from the elastic constants", "program": "VASP 6.6.1", "structure_from": "optB86b-vdW", "calculation": "Christoffel's equation for sound", "values": {"longitudinal speed of sound": 4.13, "transverse speed of sound": 2.35, "Debye temperature": 304}, "minus_measured": {"longitudinal speed of sound": -0.08, "transverse speed of sound": -0.09, "Debye temperature": -24}}, {"method": "optB88-vdW, from the elastic constants", "program": "VASP 6.6.1", "structure_from": "optB88-vdW", "calculation": "Christoffel's equation for sound", "values": {"longitudinal speed of sound": 3.88, "transverse speed of sound": 2.21, "Debye temperature": 274}, "minus_measured": {"longitudinal speed of sound": -0.33, "transverse speed of sound": -0.23, "Debye temperature": -54}}, {"method": "PBE+D3, from the elastic constants", "program": "our DFT code", "structure_from": "PBE+D3", "calculation": "Christoffel's equation for sound", "values": {"longitudinal speed of sound": 4.35, "transverse speed of sound": 2.44, "Debye temperature": 327}, "minus_measured": {"longitudinal speed of sound": 0.14, "transverse speed of sound": 0.0, "Debye temperature": -1}, "vCPU_hours": 0.097, "longest_run": "Our DFT code, PBE+D3 relaxation in a fixed cell for the elastic constants (2 atoms, 16,337 k-points, 3 steps): 15 s on 16 vCPUs (AMD EPYC)"}, {"method": "rev-vdW-DF2, from the elastic constants", "program": "VASP 6.6.1", "structure_from": "rev-vdW-DF2", "calculation": "Christoffel's equation for sound", "values": {"longitudinal speed of sound": 3.99, "transverse speed of sound": 2.29, "Debye temperature": 287}, "minus_measured": {"longitudinal speed of sound": -0.22, "transverse speed of sound": -0.15, "Debye temperature": -41}}, {"method": "revPBE+D3, from the elastic constants", "program": "our DFT code", "structure_from": "revPBE+D3", "calculation": "Christoffel's equation for sound", "values": {"longitudinal speed of sound": 4.49, "transverse speed of sound": 2.55, "Debye temperature": 345}, "minus_measured": {"longitudinal speed of sound": 0.28, "transverse speed of sound": 0.11, "Debye temperature": 17}, "vCPU_hours": 0.15, "longest_run": "Our DFT code, revPBE+D3 relaxation in a fixed cell for the elastic constants (2 atoms, 17,298 k-points, 3 steps): 21 s on 16 vCPUs (AMD EPYC)"}, {"method": "rVV10, from the elastic constants", "program": "VASP 6.6.1", "structure_from": "rVV10", "calculation": "Christoffel's equation for sound", "values": {"longitudinal speed of sound": 3.77, "transverse speed of sound": 2.16, "Debye temperature": 263}, "minus_measured": {"longitudinal speed of sound": -0.44, "transverse speed of sound": -0.28, "Debye temperature": -65}}, {"method": "vdW-DF-cx, from the elastic constants", "program": "VASP 6.6.1", "structure_from": "vdW-DF-cx", "calculation": "Christoffel's equation for sound", "values": {"longitudinal speed of sound": 4.27, "transverse speed of sound": 2.43, "Debye temperature": 319}, "minus_measured": {"longitudinal speed of sound": 0.06, "transverse speed of sound": -0.01, "Debye temperature": -9}}, {"method": "vdW-DF2, from the elastic constants", "program": "VASP 6.6.1", "structure_from": "vdW-DF2", "calculation": "Christoffel's equation for sound", "caution": "Some of these results are doubtful; see the notes after them.", "values": {"longitudinal speed of sound": 2.86, "transverse speed of sound": 1.56, "Debye temperature": 163}, "minus_measured": {"longitudinal speed of sound": -1.35, "transverse speed of sound": -0.88, "Debye temperature": -165}, "notes_on_the_results": {"notes": ["Its relaxation moved far from the starting structure, so its bonding may differ from the real crystal's."]}}, {"method": "vdW-DF3-opt2, from the elastic constants", "program": "VASP 6.6.1", "structure_from": "vdW-DF3-opt2", "calculation": "Christoffel's equation for sound", "values": {"longitudinal speed of sound": 4.0, "transverse speed of sound": 2.28, "Debye temperature": 287}, "minus_measured": {"longitudinal speed of sound": -0.21, "transverse speed of sound": -0.16, "Debye temperature": -41}}], "meta-GGAs": [{"method": "LAK, from the elastic constants", "program": "VASP 6.6.1", "structure_from": "LAK", "calculation": "Christoffel's equation for sound", "values": {"longitudinal speed of sound": 4.36, "transverse speed of sound": 2.49, "Debye temperature": 325}, "minus_measured": {"longitudinal speed of sound": 0.15, "transverse speed of sound": 0.05, "Debye temperature": -3}}, {"method": "MS2, from the elastic constants", "program": "VASP 6.6.1", "structure_from": "MS2", "calculation": "Christoffel's equation for sound", "values": {"longitudinal speed of sound": 4.4, "transverse speed of sound": 2.47, "Debye temperature": 327}, "minus_measured": {"longitudinal speed of sound": 0.19, "transverse speed of sound": 0.03, "Debye temperature": -1}}, {"method": "OFR2, from the elastic constants", "program": "VASP 6.6.1", "structure_from": "OFR2", "calculation": "Christoffel's equation for sound", "values": {"longitudinal speed of sound": 4.22, "transverse speed of sound": 2.36, "Debye temperature": 308}, "minus_measured": {"longitudinal speed of sound": 0.01, "transverse speed of sound": -0.08, "Debye temperature": -20}}, {"method": "revTPSS, from the elastic constants", "program": "VASP 6.6.1", "structure_from": "revTPSS", "calculation": "Christoffel's equation for sound", "values": {"longitudinal speed of sound": 4.37, "transverse speed of sound": 2.3, "Debye temperature": 316}, "minus_measured": {"longitudinal speed of sound": 0.16, "transverse speed of sound": -0.14, "Debye temperature": -12}}, {"method": "r²SCAN+D3, from the elastic constants", "program": "our DFT code", "structure_from": "r²SCAN+D3", "calculation": "Christoffel's equation for sound", "values": {"longitudinal speed of sound": 4.47, "transverse speed of sound": 2.52, "Debye temperature": 339}, "minus_measured": {"longitudinal speed of sound": 0.26, "transverse speed of sound": 0.08, "Debye temperature": 11}, "vCPU_hours": 0.18, "longest_run": "Our DFT code, r²SCAN+D3 relaxation in a fixed cell for the elastic constants (2 atoms, 16,337 k-points, 2 steps): 20 s on 16 vCPUs (AMD EPYC)"}, {"method": "r²SCAN+D4, from the elastic constants", "program": "our DFT code", "structure_from": "r²SCAN+D4", "calculation": "Christoffel's equation for sound", "values": {"longitudinal speed of sound": 4.39, "transverse speed of sound": 2.47, "Debye temperature": 331}, "minus_measured": {"longitudinal speed of sound": 0.18, "transverse speed of sound": 0.03, "Debye temperature": 3}, "vCPU_hours": 0.24, "longest_run": "Our DFT code, r²SCAN+D4 relaxation in a fixed cell for the elastic constants (2 atoms, 16,337 k-points, 2 steps): 21 s on 16 vCPUs (AMD EPYC)"}, {"method": "r²SCAN+rVV10, from the elastic constants", "program": "our DFT code", "structure_from": "r²SCAN+rVV10", "calculation": "Christoffel's equation for sound", "values": {"longitudinal speed of sound": 4.42, "transverse speed of sound": 2.48, "Debye temperature": 333}, "minus_measured": {"longitudinal speed of sound": 0.21, "transverse speed of sound": 0.04, "Debye temperature": 5}, "vCPU_hours": 0.25, "longest_run": "Our DFT code, r²SCAN+rVV10 relaxation in a fixed cell for the elastic constants (2 atoms, 16,337 k-points, 2 steps): 22 s on 16 vCPUs (AMD EPYC)"}, {"method": "r²SCAN, from the elastic constants", "program": "our DFT code", "structure_from": "r²SCAN", "calculation": "Christoffel's equation for sound", "values": {"longitudinal speed of sound": 4.29, "transverse speed of sound": 2.42, "Debye temperature": 321}, "minus_measured": {"longitudinal speed of sound": 0.08, "transverse speed of sound": -0.02, "Debye temperature": -7}, "vCPU_hours": 0.25, "longest_run": "Our DFT code, r²SCAN relaxation in a fixed cell for the elastic constants (2 atoms, 16,337 k-points, 2 steps): 31 s on 16 vCPUs (AMD EPYC)"}, {"method": "r²SCAN, from the elastic constants", "program": "VASP 6.6.1", "structure_from": "r²SCAN", "calculation": "Christoffel's equation for sound", "values": {"longitudinal speed of sound": 4.18, "transverse speed of sound": 2.39, "Debye temperature": 308}, "minus_measured": {"longitudinal speed of sound": -0.03, "transverse speed of sound": -0.05, "Debye temperature": -20}}, {"method": "SCAN, from the elastic constants", "program": "VASP 6.6.1", "structure_from": "SCAN", "calculation": "Christoffel's equation for sound", "values": {"longitudinal speed of sound": 4.3, "transverse speed of sound": 2.47, "Debye temperature": 320}, "minus_measured": {"longitudinal speed of sound": 0.09, "transverse speed of sound": 0.03, "Debye temperature": -8}}], "hybrid functionals": [{"method": "HSE06+D3, from the polycrystal's moduli", "program": "our DFT code", "structure_from": "HSE06+D3", "calculation": "small strains in HSE06", "notes": ["Our DFT code strained the relaxed crystal in HSE06+D3. Its stresses are corrected for a coarse k-mesh by runs of r²SCAN+rVV10."], "caution": "Some of these results are doubtful; see the notes after them.", "values": {"Debye temperature": 369}, "minus_measured": {"Debye temperature": 41}, "vCPU_hours": 5.1, "longest_run": "Our DFT code, HSE06+D3 single point for the elastic constants (2 atoms, 2,601 k-points): 8.2 min on 16 vCPUs (Intel Xeon)", "notes_on_the_results": {"notes": ["r²SCAN has next to no gap there, so that correction is rough.", "With 2,601 k-points on the coarse mesh in place of 1,800, the bulk and shear moduli are 78.7 and 50.2 GPa, and single strains' stiffnesses move by up to 32%."]}}, {"method": "HSE06, from the polycrystal's moduli", "program": "our DFT code", "structure_from": "HSE06", "calculation": "small strains in HSE06", "notes": ["Our DFT code strained the relaxed crystal in HSE06. Its stresses are corrected for a coarse k-mesh by runs of r²SCAN."], "caution": "Some of these results are doubtful; see the notes after them.", "values": {"Debye temperature": 340}, "minus_measured": {"Debye temperature": 12}, "vCPU_hours": 5.0, "longest_run": "Our DFT code, HSE06 single point for the elastic constants (2 atoms, 2,601 k-points): 6.2 min on 16 vCPUs (Intel Xeon)", "notes_on_the_results": {"notes": ["r²SCAN has next to no gap there, so that correction is rough.", "With 2,601 k-points on the coarse mesh in place of 1,800, the bulk and shear moduli are 62.4 and 39.6 GPa, and single strains' stiffnesses move by up to 41%."]}}, {"method": "HSEsol, from the polycrystal's moduli", "program": "our DFT code", "structure_from": "HSEsol", "calculation": "small strains in a hybrid", "notes": ["Our DFT code strained the relaxed crystal in HSEsol. Its stresses are corrected for a coarse k-mesh by runs of r²SCAN."], "caution": "Some of these results are doubtful; see the notes after them.", "values": {"Debye temperature": 353}, "minus_measured": {"Debye temperature": 25}, "vCPU_hours": 5.3, "longest_run": "Our DFT code, HSEsol single point for the elastic constants (2 atoms, 2,601 k-points): 6.7 min on 16 vCPUs (Intel Xeon)", "notes_on_the_results": {"notes": ["r²SCAN has next to no gap there, so that correction is rough.", "With 2,601 k-points on the coarse mesh in place of 1,800, the bulk and shear moduli are 71.3 and 43.0 GPa, and single strains' stiffnesses move by up to 43%."]}}]}, "without_a_value": [{"methods": ["small strains in a hybrid, on PBE0 in our DFT code"], "why": "It ran, and gave no value of this that we count. Its report says: There are no reliable elastic constants in PBE0. The stiffness against some strain depends too strongly on the k-mesh."}, {"methods": ["small strains in a hybrid, on B3LYP in our DFT code"], "why": "It ran, and gave no value of this that we count. Its report says: There are no reliable elastic constants in B3LYP. The stiffness against some strain depends too strongly on the k-mesh."}, {"methods": ["small strains in a hybrid, on r²SCANh in our DFT code"], "why": "It ran, and gave no value of this that we count. Its report says: There are no reliable elastic constants in r²SCANh. The stiffness against some strain depends too strongly on the k-mesh."}, {"methods": ["small strains in a hybrid, on r²SCAN0 in our DFT code"], "why": "It ran, and gave no value of this that we count. Its report says: There are no reliable elastic constants in r²SCAN0. The stiffness against some strain depends too strongly on the k-mesh."}]}